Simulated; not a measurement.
{"formula": "Sc2O3", "space_group": "Ia-3", "property": "formation and cohesive energy", "units": {"formation energy": "eV per atom", "cohesive energy": "eV per atom"}, "notes": ["A measured enthalpy of formation is usually for about 298 K, and from the elements in their standard states. It includes zero-point motion and the heat that the compound and its elements take up from 0 K, which a calculated formation energy leaves out.", "A measured cohesive energy includes spin–orbit coupling, which usually lowers it, and which matters only with heavier elements. Zero-point motion, which a calculated one leaves out, lowers it too, unless that has been taken out.", "The measured volume is a single paper's, mostly at room temperature, and other papers' can differ from it by 1 or 2%.", "The starting structure is a measured one from the Crystallography Open Database, with 40 atoms in the primitive cell.", "A method without structure_from relaxed the crystal itself. Its time sums all of its runs on this crystal, with any search of magnetic orders. A method with structure_from starts from that ground state, whose runs its time leaves out, and so does one with relaxed_again_from, which then relaxes the crystal by its own method. Runs on elements and free atoms, which many crystals share, are mostly left out too. Machines differ, so like runs' times can differ severalfold. K-points are counted before symmetry."], "measured": [{"quantity": "enthalpy of formation", "value": -3.956, "conditions": "at room temperature, taken here to be of the form with space group Ia-3", "source": "quoted by Friedrich et al., arXiv:1811.08952, 2018"}, {"quantity": "cohesive energy", "value": 7.03, "conditions": "with the zero-point motion left in, extrapolated to 0 K, from enthalpies of formation and atomisation", "source": "assessed by Santana et al., arXiv:1608.06321, 2016"}], "calculated": {"the local density approximation": [{"method": "LDA", "program": "our DFT code", "notes": ["Its PAW files were made for PBE, and in tests two programs' LDA formation energies typically differed by 0.01 eV per atom, and by 0.02 in oxides."], "values": {"formation energy": -3.931}, "minus_measured": {"formation energy": 0.025}, "volume_above_measured_percent": -4.2, "vCPU_hours": 0.16, "longest_run": "Our DFT code, LDA relaxation (40 atoms, 3×3×3 k-mesh, 5 steps): 25 s on 4 vCPUs (AMD EPYC)"}], "GGAs": [{"method": "BLYP", "program": "our DFT code", "values": {"formation energy": -3.709}, "minus_measured": {"formation energy": 0.247}, "volume_above_measured_percent": 4.3, "vCPU_hours": 0.12, "longest_run": "Our DFT code, BLYP relaxation (40 atoms, 3×3×3 k-mesh, 5 steps): 28 s on 4 vCPUs (AMD EPYC)"}, {"method": "PBE", "program": "VASP 6.6.1", "values": {"formation energy": -3.551}, "minus_measured": {"formation energy": 0.405}, "volume_above_measured_percent": 1.8}, {"method": "PBE", "program": "our DFT code", "values": {"formation energy": -3.545}, "minus_measured": {"formation energy": 0.411}, "volume_above_measured_percent": 1.8, "vCPU_hours": 0.2, "longest_run": "Our DFT code, PBE relaxation (40 atoms, 3×3×3 k-mesh, 4 steps): 52 s on 4 vCPUs (Intel Xeon)"}, {"method": "PBEsol", "program": "our DFT code", "values": {"formation energy": -3.644}, "minus_measured": {"formation energy": 0.312}, "volume_above_measured_percent": -1.4, "vCPU_hours": 0.12, "longest_run": "Our DFT code, PBEsol relaxation (40 atoms, 3×3×3 k-mesh, 6 steps): 34 s on 4 vCPUs (AMD EPYC)"}, {"method": "PBEsol", "program": "VASP 6.6.1", "values": {"formation energy": -3.654}, "minus_measured": {"formation energy": 0.302}, "volume_above_measured_percent": -1.4}, {"method": "revPBE", "program": "our DFT code", "values": {"formation energy": -3.382}, "minus_measured": {"formation energy": 0.574}, "volume_above_measured_percent": 3.7, "vCPU_hours": 0.12, "longest_run": "Our DFT code, revPBE relaxation (40 atoms, 3×3×3 k-mesh, 6 steps): 34 s on 4 vCPUs (AMD EPYC)", "notes_on_the_results": {"notes": ["Its formation energy is from hcp Sc (space group P6_3/mmc, ferromagnetic in revPBE, unlike the real metal) and O₂ molecules."]}}, {"method": "RPBE", "program": "our DFT code", "notes": ["Its formation energy is from hcp Sc (space group P6_3/mmc, ferromagnetic in RPBE, unlike the real metal) and O₂ molecules."], "values": {"formation energy": -3.364}, "minus_measured": {"formation energy": 0.592}, "volume_above_measured_percent": 4.5, "vCPU_hours": 0.17, "longest_run": "Our DFT code, RPBE relaxation (40 atoms, 3×3×3 k-mesh, 6 steps): 36 s on 4 vCPUs (AMD EPYC)"}], "GGAs with dispersion forces": [{"method": "BEEF-vdW", "program": "VASP 6.6.1", "values": {"formation energy": -3.591}, "minus_measured": {"formation energy": 0.365}, "volume_above_measured_percent": 2.8, "notes_on_the_results": {"notes": ["Its formation energy is from hcp Sc (space group P6_3/mmc, ferromagnetic in BEEF-vdW, unlike the real metal) and O₂ molecules."]}}, {"method": "optB86b-vdW", "program": "VASP 6.6.1", "values": {"formation energy": -3.77}, "minus_measured": {"formation energy": 0.186}, "volume_above_measured_percent": -0.1}, {"method": "optB88-vdW", "program": "VASP 6.6.1", "values": {"formation energy": -3.865}, "minus_measured": {"formation energy": 0.091}, "volume_above_measured_percent": 0.7}, {"method": "PBE+D3", "program": "our DFT code", "values": {"formation energy": -3.628}, "minus_measured": {"formation energy": 0.328}, "volume_above_measured_percent": -0.2, "vCPU_hours": 0.19, "longest_run": "Our DFT code, PBE+D3 relaxation (40 atoms, 3×3×3 k-mesh, 4 steps): 47 s on 4 vCPUs (Intel Xeon)"}, {"method": "rev-vdW-DF2", "program": "VASP 6.6.1", "values": {"formation energy": -3.757}, "minus_measured": {"formation energy": 0.199}, "volume_above_measured_percent": 0.1}, {"method": "revPBE+D3", "program": "our DFT code", "values": {"formation energy": -3.549}, "minus_measured": {"formation energy": 0.407}, "volume_above_measured_percent": -0.3, "vCPU_hours": 0.12, "longest_run": "Our DFT code, revPBE+D3 relaxation (40 atoms, 3×3×3 k-mesh, 5 steps): 27 s on 4 vCPUs (AMD EPYC)"}, {"method": "rVV10", "program": "VASP 6.6.1", "values": {"formation energy": -3.774}, "minus_measured": {"formation energy": 0.182}, "volume_above_measured_percent": 2.5}, {"method": "vdW-DF-cx", "program": "VASP 6.6.1", "values": {"formation energy": -3.713}, "minus_measured": {"formation energy": 0.243}, "volume_above_measured_percent": -0.8}, {"method": "vdW-DF2", "program": "VASP 6.6.1", "values": {"formation energy": -3.91}, "minus_measured": {"formation energy": 0.046}, "volume_above_measured_percent": 5.7}, {"method": "vdW-DF3-opt2", "program": "VASP 6.6.1", "values": {"formation energy": -3.794}, "minus_measured": {"formation energy": 0.162}, "volume_above_measured_percent": -0.3}], "meta-GGAs": [{"method": "LAK", "program": "VASP 6.6.1", "notes": ["Its formation energy is from hcp Sc (space group P6_3/mmc, ferromagnetic in LAK, unlike the real metal) and O₂ molecules."], "values": {"formation energy": -3.859}, "minus_measured": {"formation energy": 0.097}, "volume_above_measured_percent": 2.1}, {"method": "MS2", "program": "VASP 6.6.1", "values": {"formation energy": -3.692}, "minus_measured": {"formation energy": 0.264}, "volume_above_measured_percent": 0.0, "notes_on_the_results": {"notes": ["Its formation energy is from hcp Sc (space group P6_3/mmc, ferromagnetic in MS2, unlike the real metal) and O₂ molecules."]}}, {"method": "revTPSS", "program": "VASP 6.6.1", "notes": ["In our tests this functional took one or more elements, which it isn't run on, to energies that seem too low by over 0.1 eV per atom. A compound could do the same."], "values": {"formation energy": -3.619}, "minus_measured": {"formation energy": 0.337}, "volume_above_measured_percent": 0.8}, {"method": "r²SCAN", "program": "our DFT code", "notes": ["Its formation energy is from hcp Sc (space group P6_3/mmc, ferromagnetic in r²SCAN, unlike the real metal; the moments lower it by about 40 meV per atom) and O₂ molecules."], "values": {"formation energy": -3.857, "cohesive energy": 7.17}, "minus_measured": {"formation energy": 0.099, "cohesive energy": 0.14}, "volume_above_measured_percent": 0.0, "vCPU_hours": 0.19, "longest_run": "Our DFT code, r²SCAN single point (40 atoms, 3×3×3 k-mesh, spin-polarised): 25 s on 4 vCPUs (AMD EPYC)"}, {"method": "r²SCAN", "program": "VASP 6.6.1", "notes": ["Its formation energy is from hcp Sc (space group P6_3/mmc, ferromagnetic in r²SCAN, unlike the real metal; the moments lower it by about 40 meV per atom) and O₂ molecules."], "values": {"formation energy": -3.868, "cohesive energy": 7.16}, "minus_measured": {"formation energy": 0.088, "cohesive energy": 0.13}, "volume_above_measured_percent": -0.1}, {"method": "r²SCAN", "program": "ABINIT 10.8.3", "notes": ["Its formation energy is from hcp Sc (space group P6_3/mmc, ferromagnetic in r²SCAN, unlike the real metal; the moments lower it by about 40 meV per atom) and O₂ molecules.", "With this program's PAW files, the formation energies of some oxides, nitrides and fluorides lay 0.04 to 0.07 eV per atom from another program's in tests."], "values": {"formation energy": -3.848}, "minus_measured": {"formation energy": 0.108}, "volume_above_measured_percent": 0.4}, {"method": "r²SCAN+D3", "program": "our DFT code", "notes": ["Its formation energy is from hcp Sc (space group P6_3/mmc, ferromagnetic in r²SCAN+D3, unlike the real metal; the moments lower it by about 40 meV per atom) and O₂ molecules."], "values": {"formation energy": -3.901}, "minus_measured": {"formation energy": 0.055}, "volume_above_measured_percent": -0.9, "vCPU_hours": 0.27, "longest_run": "Our DFT code, r²SCAN+D3 single point (40 atoms, 3×3×3 k-mesh, spin-polarised): 26 s on 4 vCPUs (AMD EPYC)"}, {"method": "r²SCAN+D4", "program": "our DFT code", "notes": ["Its formation energy is from hcp Sc (space group P6_3/mmc, ferromagnetic in r²SCAN+D4, unlike the real metal; the moments lower it by about 40 meV per atom) and O₂ molecules."], "values": {"formation energy": -3.921}, "minus_measured": {"formation energy": 0.035}, "volume_above_measured_percent": -0.8, "vCPU_hours": 0.19, "longest_run": "Our DFT code, r²SCAN+D4 single point (40 atoms, 3×3×3 k-mesh, spin-polarised): 27 s on 4 vCPUs (AMD EPYC)"}, {"method": "r²SCAN+rVV10", "program": "our DFT code", "notes": ["Its formation energy is from hcp Sc (space group P6_3/mmc, ferromagnetic in r²SCAN+rVV10, unlike the real metal; the moments lower it by about 40 meV per atom) and O₂ molecules."], "values": {"formation energy": -3.914, "cohesive energy": 7.31}, "minus_measured": {"formation energy": 0.042, "cohesive energy": 0.28}, "volume_above_measured_percent": -0.6, "vCPU_hours": 0.27, "longest_run": "Our DFT code, r²SCAN+rVV10 relaxation (40 atoms, 3×3×3 k-mesh, 4 steps): 19 s on 16 vCPUs (AMD EPYC)"}, {"method": "SCAN", "program": "VASP 6.6.1", "notes": ["Its formation energy is from hcp Sc (space group P6_3/mmc, ferromagnetic in SCAN, unlike the real metal) and O₂ molecules."], "values": {"formation energy": -3.904}, "minus_measured": {"formation energy": 0.052}, "volume_above_measured_percent": -0.6}], "hybrid functionals": [{"method": "B3LYP", "program": "our DFT code", "values": {"formation energy": -3.928}, "minus_measured": {"formation energy": 0.028}, "volume_above_measured_percent": 1.8, "vCPU_hours": 1.5, "longest_run": "Our DFT code, B3LYP single point with band energies (40 atoms, 3×3×3 k-mesh, bands at 1 k-point): 2.6 min on 16 vCPUs (Intel Xeon)", "notes_on_the_results": {"notes": ["Its formation energy is from hcp Sc (space group P6_3/mmc, ferromagnetic in the lowest state that our search found in B3LYP, unlike the real metal) and O₂ molecules."]}}, {"method": "HSE06", "program": "our DFT code", "notes": ["Its formation energy is from hcp Sc (space group P6_3/mmc, ferromagnetic in the lowest state that our search found in HSE06, unlike the real metal; the moments lower it by about 60 meV per atom) and O₂ molecules."], "values": {"formation energy": -3.736}, "minus_measured": {"formation energy": 0.22}, "volume_above_measured_percent": -0.3, "vCPU_hours": 1.3, "longest_run": "Our DFT code, HSE06 single point with band energies (40 atoms, 3×3×3 k-mesh, bands at 1 k-point): 2.4 min on 16 vCPUs (Intel Xeon)"}, {"method": "HSE06", "program": "VASP 6.6.1", "notes": ["Its formation energy is from hcp Sc (space group P6_3/mmc, ferromagnetic in the lowest state that our search found in HSE06, unlike the real metal; the moments lower it by about 60 meV per atom) and O₂ molecules."], "values": {"formation energy": -3.747}, "minus_measured": {"formation energy": 0.209}, "volume_above_measured_percent": -0.5}, {"method": "HSE06+D3", "program": "our DFT code", "values": {"formation energy": -3.821}, "minus_measured": {"formation energy": 0.135}, "volume_above_measured_percent": -2.6, "vCPU_hours": 1.2, "longest_run": "Our DFT code, HSE06+D3 relaxation (40 atoms, 2×2×2 k-mesh, 4 steps): 2.1 min on 16 vCPUs (AMD EPYC)", "notes_on_the_results": {"notes": ["Its formation energy is from hcp Sc (space group P6_3/mmc, ferromagnetic in the lowest state that our search found in HSE06+D3, unlike the real metal; the moments lower it by about 60 meV per atom) and O₂ molecules."]}}, {"method": "HSEsol", "program": "our DFT code", "notes": ["Its formation energy is from hcp Sc (space group P6_3/mmc, ferromagnetic in the lowest state that our search found in HSEsol, unlike the real metal) and O₂ molecules."], "values": {"formation energy": -3.84}, "minus_measured": {"formation energy": 0.116}, "volume_above_measured_percent": -2.5, "vCPU_hours": 1.2, "longest_run": "Our DFT code, HSEsol relaxation (40 atoms, 2×2×2 k-mesh, 4 steps): 2.4 min on 16 vCPUs (AMD EPYC)"}, {"method": "PBE0", "program": "our DFT code", "notes": ["Its formation energy is from hcp Sc (space group P6_3/mmc, ferromagnetic in the lowest state that our search found in PBE0, unlike the real metal) and O₂ molecules."], "values": {"formation energy": -3.751}, "minus_measured": {"formation energy": 0.205}, "volume_above_measured_percent": -0.4, "vCPU_hours": 1.1, "longest_run": "Our DFT code, PBE0 relaxation (40 atoms, 2×2×2 k-mesh, 4 steps): 1.9 min on 16 vCPUs (AMD EPYC)"}, {"method": "r²SCAN0", "program": "our DFT code", "values": {"formation energy": -3.953}, "minus_measured": {"formation energy": 0.003}, "volume_above_measured_percent": -1.1, "vCPU_hours": 1.4, "longest_run": "Our DFT code, r²SCAN0 single point with band energies (40 atoms, 3×3×3 k-mesh, bands at 1 k-point): 2.3 min on 16 vCPUs (Intel Xeon)", "notes_on_the_results": {"notes": ["Its formation energy is from hcp Sc (space group P6_3/mmc, ferromagnetic in the lowest state that our search found in r²SCAN0, unlike the real metal) and O₂ molecules."]}}, {"method": "r²SCANh", "program": "our DFT code", "values": {"formation energy": -3.898}, "minus_measured": {"formation energy": 0.058}, "volume_above_measured_percent": -0.5, "vCPU_hours": 1.0, "longest_run": "Our DFT code, r²SCANh relaxation (40 atoms, 2×2×2 k-mesh, 4 steps): 1.9 min on 16 vCPUs (AMD EPYC)", "notes_on_the_results": {"notes": ["Its formation energy is from hcp Sc (space group P6_3/mmc, ferromagnetic in the lowest state that our search found in r²SCANh, unlike the real metal; the moments lower it by about 75 meV per atom) and O₂ molecules."]}}]}, "without_a_value": [{"methods": ["AM05 in VASP"], "why": "It ran, and gave no value of this that we count. Its report says: Elemental O couldn't be calculated in AM05, so there is no formation energy."}, {"methods": ["r²SCAN-L in VASP"], "why": "Our set-up doesn't run it."}, {"methods": ["OFR2 in VASP"], "why": "Our set-up doesn't run it."}]}